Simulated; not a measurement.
{"formula": "Sb2Se3", "space_group": "Pnma", "property": "optical phonons", "units": {"highest phonon at Γ without LO–TO splitting": "cm⁻¹"}, "notes": ["A measured frequency includes anharmonicity, which a harmonic one leaves out, and a mode that the measurement doesn't see can lie higher.", "The starting structure is a measured one from the Crystallography Open Database, with 20 atoms in the primitive cell.", "A method without structure_from relaxed the crystal itself. Its time sums all of its runs on this crystal, with any search of magnetic orders. A method with structure_from starts from that ground state, whose runs its time leaves out, and so does one with relaxed_again_from, which then relaxes the crystal by its own method. Runs on elements and free atoms, which many crystals share, are mostly left out too. Machines differ, so like runs' times can differ severalfold. K-points are counted before symmetry."], "notes_on_several_methods": [{"methods": ["B3LYP", "HSE06", "HSE06+D3", "HSEsol", "PBE0", "r²SCAN0", "r²SCANh"], "note": "The force constants come from a coarser k-mesh than usual, and are corrected by the change that r²SCAN shows between the two."}], "caution": "Some of these results are doubtful; see the notes after them.", "measured": [{"quantity": "highest zone-centre phonon that isn't an LO mode", "value": 213, "conditions": "at 300 K, by Raman spectroscopy, on a single crystal", "source": "Kong et al., arXiv:1411.4533, 2014"}], "calculated": {"learned potentials": [{"method": "PET-MAD, harmonic, on a structure that the potential relaxed and DFT didn't", "program": "the learned potential PET-MAD", "relaxed_again_from": "r²SCAN+rVV10", "calculation": "harmonic phonons in a learned potential", "notes": ["PET-MAD learned no dispersion forces, so the low modes that move whole layers, chains or molecules are unsure."], "caution": "Some of these results are doubtful; see the notes after them.", "values": {"highest phonon at Γ without LO–TO splitting": 222}, "minus_measured": {"highest phonon at Γ without LO–TO splitting": 9}, "vCPU_hours": 0.071, "longest_run": "phonopy, phonon spectrum and thermal properties from given force constants (20 atoms): 2 s on 4 vCPUs (AMD EPYC)", "notes_on_the_results": {"notes": ["The mode of 7 cm⁻¹ at q = (1/2, 0, 0) is within the calculation's noise of zero, and so might be imaginary."]}}, {"method": "PET-OMAD, harmonic, on a structure that the potential relaxed and DFT didn't", "program": "the learned potential PET-OMAD", "relaxed_again_from": "r²SCAN+rVV10", "calculation": "harmonic phonons in a learned potential", "notes": ["PET-OMAD learned no dispersion forces, so the low modes that move whole layers, chains or molecules are unsure."], "values": {"highest phonon at Γ without LO–TO splitting": 211}, "minus_measured": {"highest phonon at Γ without LO–TO splitting": -2}, "vCPU_hours": 0.058, "longest_run": "phonopy, phonon spectrum and thermal properties from given force constants (20 atoms): 2 s on 4 vCPUs (AMD EPYC)"}, {"method": "PET-OMat, harmonic, on a structure that the potential relaxed and DFT didn't", "program": "the learned potential PET-OMat", "relaxed_again_from": "r²SCAN+rVV10", "calculation": "harmonic phonons in a learned potential", "notes": ["PET-OMat learned no dispersion forces, so the low modes that move whole layers, chains or molecules are unsure.", "A mode with * that lies below the lowest calculated one may be the interpolation's own error."], "caution": "Some of these results are doubtful; see the notes after them.", "values": {"highest phonon at Γ without LO–TO splitting": 222}, "minus_measured": {"highest phonon at Γ without LO–TO splitting": 9}, "vCPU_hours": 0.058, "longest_run": "phonopy, phonon spectrum and thermal properties from given force constants (20 atoms): 1 s on 4 vCPUs (AMD EPYC)", "notes_on_the_results": {"notes": ["Stability: not settled.", "With every imaginary mode taken as a real one of the same size, the sums over the zone give a mean frequency of 109 cm⁻¹, a zero-point energy of 20.3 meV per atom, and at 298 K an entropy of 45.1 and a heat capacity of 24.2 J/(K·mol of atoms)."]}}], "the local density approximation": [{"method": "LDA", "program": "our DFT code", "structure_from": "LDA", "calculation": "lattice dynamics at Γ", "values": {"highest phonon at Γ without LO–TO splitting": 214}, "minus_measured": {"highest phonon at Γ without LO–TO splitting": 1}, "vCPU_hours": 21, "longest_run": "Our DFT code, LDA DFPT Γ-point phonons with their ground state (20 atoms, 288 k-points): 67 min on 16 vCPUs (Intel Xeon)"}], "GGAs": [{"method": "AM05", "program": "VASP 6.6.1", "structure_from": "AM05", "calculation": "lattice dynamics at Γ", "caution": "Some of these results are doubtful; see the notes after them.", "values": {"highest phonon at Γ without LO–TO splitting": 222}, "minus_measured": {"highest phonon at Γ without LO–TO splitting": 9}}, {"method": "BLYP", "program": "our DFT code", "structure_from": "BLYP", "calculation": "lattice dynamics at Γ", "caution": "Some of these results are doubtful; see the notes after them.", "values": {"highest phonon at Γ without LO–TO splitting": 220}, "minus_measured": {"highest phonon at Γ without LO–TO splitting": 7}, "vCPU_hours": 21, "longest_run": "Our DFT code, BLYP DFPT Γ-point phonons with their ground state (20 atoms, 108 k-points): 69 min on 16 vCPUs (Intel Xeon)", "notes_on_the_results": {"notes": ["Its relaxation moved far from the starting structure, so its bonding may differ from the real crystal's."]}}, {"method": "PBE", "program": "our DFT code", "structure_from": "PBE", "calculation": "lattice dynamics at Γ", "caution": "Some of these results are doubtful; see the notes after them.", "values": {"highest phonon at Γ without LO–TO splitting": 220}, "minus_measured": {"highest phonon at Γ without LO–TO splitting": 7}, "vCPU_hours": 20, "longest_run": "Our DFT code, PBE DFPT Γ-point phonons with their ground state (20 atoms, 162 k-points): 65 min on 16 vCPUs (Intel Xeon)"}, {"method": "PBEsol", "program": "our DFT code", "structure_from": "PBEsol", "calculation": "lattice dynamics at Γ", "caution": "Some of these results are doubtful; see the notes after them.", "values": {"highest phonon at Γ without LO–TO splitting": 215}, "minus_measured": {"highest phonon at Γ without LO–TO splitting": 2}, "vCPU_hours": 22, "longest_run": "Our DFT code, PBEsol DFPT Γ-point phonons with their ground state (20 atoms, 288 k-points): 64 min on 16 vCPUs (Intel Xeon)"}, {"method": "PBEsol, harmonic, on the crystal relaxed again in that", "program": "our DFT code", "relaxed_again_from": "r²SCAN+rVV10", "calculation": "harmonic phonons", "values": {"highest phonon at Γ without LO–TO splitting": 215}, "minus_measured": {"highest phonon at Γ without LO–TO splitting": 2}, "vCPU_hours": 44, "longest_run": "Our DFT code, PBEsol DFPT permittivity and Born charges with their ground state (20 atoms, 84 k-points, 1,408-point k-mesh for the field's response in a reduced basis): 11 min on 32 vCPUs (AMD EPYC)", "notes_on_the_results": {"notes": ["The crystal was first relaxed again in that method, from 27.78 to 26.58 Å³ per atom. That method has no dispersion forces, so the low modes that move whole layers, chains or molecules are unsure."]}}, {"method": "revPBE", "program": "our DFT code", "structure_from": "revPBE", "calculation": "lattice dynamics at Γ", "caution": "Some of these results are doubtful; see the notes after them.", "values": {"highest phonon at Γ without LO–TO splitting": 228}, "minus_measured": {"highest phonon at Γ without LO–TO splitting": 15}, "vCPU_hours": 16, "longest_run": "Our DFT code, revPBE DFPT Γ-point phonons with their ground state (20 atoms, 108 k-points): 31 min on 16 vCPUs (AMD EPYC)", "notes_on_the_results": {"notes": ["Its relaxation moved far from the starting structure, so its bonding may differ from the real crystal's."]}}, {"method": "RPBE", "program": "our DFT code", "structure_from": "RPBE", "calculation": "lattice dynamics at Γ", "caution": "Some of these results are doubtful; see the notes after them.", "values": {"highest phonon at Γ without LO–TO splitting": 228}, "minus_measured": {"highest phonon at Γ without LO–TO splitting": 15}, "vCPU_hours": 20, "longest_run": "Our DFT code, RPBE DFPT Γ-point phonons with their ground state (20 atoms, 108 k-points): 46 min on 16 vCPUs (AMD EPYC)", "notes_on_the_results": {"notes": ["Its relaxation moved far from the starting structure, so its bonding may differ from the real crystal's."]}}], "GGAs with dispersion forces": [{"method": "BEEF-vdW", "program": "VASP 6.6.1", "structure_from": "BEEF-vdW", "calculation": "lattice dynamics at Γ", "caution": "Some of these results are doubtful; see the notes after them.", "values": {"highest phonon at Γ without LO–TO splitting": 220}, "minus_measured": {"highest phonon at Γ without LO–TO splitting": 7}}, {"method": "optB86b-vdW", "program": "VASP 6.6.1", "structure_from": "optB86b-vdW", "calculation": "lattice dynamics at Γ", "caution": "Some of these results are doubtful; see the notes after them.", "values": {"highest phonon at Γ without LO–TO splitting": 213}, "minus_measured": {"highest phonon at Γ without LO–TO splitting": 0}}, {"method": "optB88-vdW", "program": "VASP 6.6.1", "structure_from": "optB88-vdW", "calculation": "lattice dynamics at Γ", "caution": "Some of these results are doubtful; see the notes after them.", "values": {"highest phonon at Γ without LO–TO splitting": 211}, "minus_measured": {"highest phonon at Γ without LO–TO splitting": -2}}, {"method": "PBE+D3", "program": "our DFT code", "structure_from": "PBE+D3", "calculation": "lattice dynamics at Γ", "values": {"highest phonon at Γ without LO–TO splitting": 214}, "minus_measured": {"highest phonon at Γ without LO–TO splitting": 1}, "vCPU_hours": 8.3, "longest_run": "Our DFT code, PBE+D3 DFPT Γ-point phonons with their ground state (20 atoms, 162 k-points): 22 min on 16 vCPUs (AMD EPYC)"}, {"method": "rev-vdW-DF2", "program": "VASP 6.6.1", "structure_from": "rev-vdW-DF2", "calculation": "lattice dynamics at Γ", "caution": "Some of these results are doubtful; see the notes after them.", "values": {"highest phonon at Γ without LO–TO splitting": 212}, "minus_measured": {"highest phonon at Γ without LO–TO splitting": -1}}, {"method": "revPBE+D3", "program": "our DFT code", "structure_from": "revPBE+D3", "calculation": "lattice dynamics at Γ", "values": {"highest phonon at Γ without LO–TO splitting": 215}, "minus_measured": {"highest phonon at Γ without LO–TO splitting": 2}, "vCPU_hours": 17, "longest_run": "Our DFT code, revPBE+D3 DFPT Γ-point phonons with their ground state (20 atoms, 162 k-points): 54 min on 16 vCPUs (AMD EPYC)"}, {"method": "rVV10", "program": "VASP 6.6.1", "structure_from": "rVV10", "calculation": "lattice dynamics at Γ", "caution": "Some of these results are doubtful; see the notes after them.", "values": {"highest phonon at Γ without LO–TO splitting": 205}, "minus_measured": {"highest phonon at Γ without LO–TO splitting": -8}}, {"method": "vdW-DF-cx", "program": "VASP 6.6.1", "structure_from": "vdW-DF-cx", "calculation": "lattice dynamics at Γ", "values": {"highest phonon at Γ without LO–TO splitting": 213}, "minus_measured": {"highest phonon at Γ without LO–TO splitting": 0}}, {"method": "vdW-DF2", "program": "VASP 6.6.1", "structure_from": "vdW-DF2", "calculation": "lattice dynamics at Γ", "caution": "Some of these results are doubtful; see the notes after them.", "values": {"highest phonon at Γ without LO–TO splitting": 200}, "minus_measured": {"highest phonon at Γ without LO–TO splitting": -13}}, {"method": "vdW-DF3-opt2", "program": "VASP 6.6.1", "structure_from": "vdW-DF3-opt2", "calculation": "lattice dynamics at Γ", "caution": "Some of these results are doubtful; see the notes after them.", "values": {"highest phonon at Γ without LO–TO splitting": 211}, "minus_measured": {"highest phonon at Γ without LO–TO splitting": -2}}], "meta-GGAs": [{"method": "LAK", "program": "VASP 6.6.1", "structure_from": "LAK", "calculation": "lattice dynamics at Γ", "caution": "Some of these results are doubtful; see the notes after them.", "values": {"highest phonon at Γ without LO–TO splitting": 233}, "minus_measured": {"highest phonon at Γ without LO–TO splitting": 20}}, {"method": "MS2", "program": "VASP 6.6.1", "structure_from": "MS2", "calculation": "lattice dynamics at Γ", "caution": "Some of these results are doubtful; see the notes after them.", "values": {"highest phonon at Γ without LO–TO splitting": 228}, "minus_measured": {"highest phonon at Γ without LO–TO splitting": 15}}, {"method": "OFR2", "program": "VASP 6.6.1", "structure_from": "OFR2", "calculation": "lattice dynamics at Γ", "caution": "Some of these results are doubtful; see the notes after them.", "values": {"highest phonon at Γ without LO–TO splitting": 225}, "minus_measured": {"highest phonon at Γ without LO–TO splitting": 12}}, {"method": "r²SCAN", "program": "our DFT code", "structure_from": "r²SCAN", "calculation": "lattice dynamics at Γ", "caution": "Some of these results are doubtful; see the notes after them.", "values": {"highest phonon at Γ without LO–TO splitting": 234}, "minus_measured": {"highest phonon at Γ without LO–TO splitting": 21}, "vCPU_hours": 30, "longest_run": "Our DFT code, r²SCAN DFPT Γ-point phonons with their ground state (20 atoms, 162 k-points): 97 min on 16 vCPUs (Intel Xeon)"}, {"method": "r²SCAN+D3", "program": "our DFT code", "structure_from": "r²SCAN+D3", "calculation": "lattice dynamics at Γ", "caution": "Some of these results are doubtful; see the notes after them.", "values": {"highest phonon at Γ without LO–TO splitting": 232}, "minus_measured": {"highest phonon at Γ without LO–TO splitting": 19}, "vCPU_hours": 29, "longest_run": "Our DFT code, r²SCAN+D3 DFPT Γ-point phonons with their ground state (20 atoms, 162 k-points): 86 min on 16 vCPUs (Intel Xeon)"}, {"method": "r²SCAN+D4", "program": "our DFT code", "structure_from": "r²SCAN+D4", "calculation": "lattice dynamics at Γ", "caution": "Some of these results are doubtful; see the notes after them.", "values": {"highest phonon at Γ without LO–TO splitting": 232}, "minus_measured": {"highest phonon at Γ without LO–TO splitting": 19}, "vCPU_hours": 6.8, "longest_run": "Our DFT code, r²SCAN+D4 finite-difference Γ-point phonons with their ground state (20 atoms, 162 k-points): 19 min on 16 vCPUs (Intel Xeon)"}, {"method": "r²SCAN+rVV10", "program": "our DFT code", "structure_from": "r²SCAN+rVV10", "calculation": "lattice dynamics at Γ", "caution": "Some of these results are doubtful; see the notes after them.", "values": {"highest phonon at Γ without LO–TO splitting": 230}, "minus_measured": {"highest phonon at Γ without LO–TO splitting": 17}, "vCPU_hours": 14, "longest_run": "Our DFT code, r²SCAN+rVV10 finite-difference Γ-point phonons with their ground state (20 atoms, 162 k-points): 41 min on 16 vCPUs (AMD EPYC)"}, {"method": "r²SCAN+rVV10, harmonic", "program": "our DFT code", "structure_from": "r²SCAN+rVV10", "calculation": "harmonic phonons", "values": {"highest phonon at Γ without LO–TO splitting": 230}, "minus_measured": {"highest phonon at Γ without LO–TO splitting": 17}, "vCPU_hours": 103, "longest_run": "Our DFT code, r²SCAN DFPT permittivity and Born charges with their ground state (20 atoms, 40 k-points, 960-point k-mesh for the field's response in a reduced basis): 16 min on 16 vCPUs (AMD EPYC)"}, {"method": "r²SCAN-L", "program": "VASP 6.6.1", "structure_from": "r²SCAN-L", "calculation": "lattice dynamics at Γ", "caution": "Some of these results are doubtful; see the notes after them.", "values": {"highest phonon at Γ without LO–TO splitting": 228}, "minus_measured": {"highest phonon at Γ without LO–TO splitting": 15}}, {"method": "SCAN", "program": "VASP 6.6.1", "structure_from": "SCAN", "calculation": "lattice dynamics at Γ", "caution": "Some of these results are doubtful; see the notes after them.", "values": {"highest phonon at Γ without LO–TO splitting": 224}, "minus_measured": {"highest phonon at Γ without LO–TO splitting": 11}}], "hybrid functionals": [{"method": "B3LYP", "program": "our DFT code", "structure_from": "B3LYP", "calculation": "lattice dynamics at Γ", "caution": "Some of these results are doubtful; see the notes after them.", "values": {"highest phonon at Γ without LO–TO splitting": 238}, "minus_measured": {"highest phonon at Γ without LO–TO splitting": 25}, "vCPU_hours": 23, "longest_run": "Our DFT code, B3LYP DFPT Γ-point phonons with their ground state (20 atoms, 6 k-points): 31 min on 32 vCPUs (Intel Xeon)"}, {"method": "HSE06", "program": "our DFT code", "structure_from": "HSE06", "calculation": "lattice dynamics at Γ", "caution": "Some of these results are doubtful; see the notes after them.", "values": {"highest phonon at Γ without LO–TO splitting": 243}, "minus_measured": {"highest phonon at Γ without LO–TO splitting": 30}, "vCPU_hours": 17, "longest_run": "Our DFT code, HSE06 DFPT Γ-point phonons with their ground state (20 atoms, 6 k-points): 20 min on 32 vCPUs (AMD EPYC)"}, {"method": "HSE06+D3", "program": "our DFT code", "structure_from": "HSE06+D3", "calculation": "lattice dynamics at Γ", "values": {"highest phonon at Γ without LO–TO splitting": 237}, "minus_measured": {"highest phonon at Γ without LO–TO splitting": 24}, "vCPU_hours": 10, "longest_run": "Our DFT code, HSE06+D3 DFPT Γ-point phonons with their ground state (20 atoms, 6 k-points): 25 min on 16 vCPUs (AMD EPYC)"}, {"method": "HSEsol", "program": "our DFT code", "structure_from": "HSEsol", "calculation": "lattice dynamics at Γ", "caution": "Some of these results are doubtful; see the notes after them.", "values": {"highest phonon at Γ without LO–TO splitting": 239}, "minus_measured": {"highest phonon at Γ without LO–TO splitting": 26}, "vCPU_hours": 10, "longest_run": "Our DFT code, HSEsol DFPT Γ-point phonons with their ground state (20 atoms, 6 k-points): 24 min on 16 vCPUs (AMD EPYC)"}, {"method": "PBE0", "program": "our DFT code", "structure_from": "PBE0", "calculation": "lattice dynamics at Γ", "caution": "Some of these results are doubtful; see the notes after them.", "values": {"highest phonon at Γ without LO–TO splitting": 246}, "minus_measured": {"highest phonon at Γ without LO–TO splitting": 33}, "vCPU_hours": 18, "longest_run": "Our DFT code, r²SCAN DFPT Γ-point phonons with their ground state (20 atoms, 40 k-points): 30 min on 16 vCPUs (Intel Xeon)"}, {"method": "r²SCAN0", "program": "our DFT code", "structure_from": "r²SCAN0", "calculation": "lattice dynamics at Γ", "caution": "Some of these results are doubtful; see the notes after them.", "values": {"highest phonon at Γ without LO–TO splitting": 253}, "minus_measured": {"highest phonon at Γ without LO–TO splitting": 40}, "vCPU_hours": 18, "longest_run": "Our DFT code, r²SCAN0 DFPT Γ-point phonons with their ground state (20 atoms, 6 k-points): 25 min on 32 vCPUs (AMD EPYC)"}, {"method": "r²SCANh", "program": "our DFT code", "structure_from": "r²SCANh", "calculation": "lattice dynamics at Γ", "caution": "Some of these results are doubtful; see the notes after them.", "values": {"highest phonon at Γ without LO–TO splitting": 242}, "minus_measured": {"highest phonon at Γ without LO–TO splitting": 29}, "vCPU_hours": 14, "longest_run": "Our DFT code, r²SCANh DFPT Γ-point phonons with their ground state (20 atoms, 6 k-points): 16 min on 32 vCPUs (AMD EPYC)"}]}, "notes_on_the_results": {"notes_on_several_methods": [{"methods": ["AM05", "BLYP", "PBE", "PBEsol", "revPBE", "RPBE", "BEEF-vdW", "optB86b-vdW", "optB88-vdW", "rev-vdW-DF2", "rVV10", "vdW-DF2", "vdW-DF3-opt2", "LAK", "MS2", "OFR2", "r²SCAN", "r²SCAN+D3", "r²SCAN+D4", "r²SCAN+rVV10", "r²SCAN-L", "SCAN", "B3LYP", "HSE06", "HSEsol", "PBE0", "r²SCAN0", "r²SCANh"], "note": "The lowest frequency is too near zero to tell whether the crystal would distort, since for such a vibration a real one under 20 cm⁻¹ can't be told from an imaginary one."}, {"methods": ["BLYP", "revPBE", "RPBE", "B3LYP"], "note": "Its layers, chains or molecules are all but unbound in this functional, so its volume probably depends on where the relaxation stopped."}]}}